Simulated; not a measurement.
{"formula": "CeVO4", "space_group": "I4_1/amd", "property": "cell", "units": {"volume": "Å³ per atom", "a": "Å", "c": "Å"}, "notes": ["The measured volume is a single paper's, mostly at room temperature, and other papers' can differ from it by 1 or 2%.", "A calculated cell leaves out zero-point and thermal expansion, unless its method names them.", "The starting structure is a measured one from the Crystallography Open Database, with 12 atoms in the primitive cell.", "The ground states with a U are in r²SCAN+U (U = 1 eV on Ce and 1 eV on V) and PBE+U (U = 2.4 eV on V).", "Each ground state has the lowest of a few collinear magnetic orders, which needn't be the real crystal's.", "A method without structure_from relaxed the crystal itself. Its time sums all of its runs on this crystal, with any search of magnetic orders. A method with structure_from starts from that ground state, whose runs its time leaves out, and so does one with relaxed_again_from, which then relaxes the crystal by its own method. Runs on elements and free atoms, which many crystals share, are mostly left out too. Machines differ, so like runs' times can differ severalfold. K-points are counted before symmetry."], "notes_on_several_methods": [{"methods": ["LDA", "BLYP", "PBE", "PBEsol", "revPBE", "RPBE", "optB86b-vdW", "optB88-vdW", "PBE+D3", "rev-vdW-DF2", "revPBE+D3", "rVV10", "vdW-DF3-opt2", "MS2", "revTPSS", "r²SCAN", "r²SCAN+D3", "r²SCAN+D4", "r²SCAN+rVV10", "SCAN"], "note": "The ground state's runs didn't search the filling of the open d or f shell, so a state of lower energy, perhaps with a gap, may have been missed."}], "measured": [{"quantity": "volume", "value": 14.73, "conditions": "at an unlisted temperature", "source": "Zeitschrift für Naturforschung B 45, 598, 1990; COD 7223689"}, {"quantity": "a", "value": 7.383, "conditions": "at an unlisted temperature", "source": "Zeitschrift für Naturforschung B 45, 598, 1990; COD 7223689"}, {"quantity": "c", "value": 6.485, "conditions": "at an unlisted temperature", "source": "Zeitschrift für Naturforschung B 45, 598, 1990; COD 7223689"}], "calculated": {"the local density approximation": [{"method": "LDA", "program": "our DFT code", "values": {"volume": 13.66, "a": 7.188, "c": 6.347}, "minus_measured": {"volume": -1.07, "a": -0.195, "c": -0.138}, "volume_above_measured_percent": -7.2, "magnetic_order": "ferromagnetic", "vCPU_hours": 5.0, "longest_run": "Our DFT code, LDA relaxation (24 atoms, 288 k-points, spin-polarised, 5 steps): 3.4 min on 16 vCPUs (AMD EPYC)"}], "GGAs": [{"method": "BLYP", "program": "our DFT code", "values": {"volume": 15.3, "a": 7.487, "c": 6.549}, "minus_measured": {"volume": 0.57, "a": 0.104, "c": 0.064}, "volume_above_measured_percent": 3.9, "magnetic_order": "ferromagnetic", "vCPU_hours": 24, "longest_run": "Our DFT code, BLYP single point (24 atoms, 256 k-points, spin-polarised): 27 min on 16 vCPUs (AMD EPYC)"}, {"method": "PBE", "program": "our DFT code", "values": {"volume": 14.68, "a": 7.379, "c": 6.47}, "minus_measured": {"volume": -0.05, "a": -0.004, "c": -0.015}, "volume_above_measured_percent": -0.4, "magnetic_order": "ferromagnetic", "vCPU_hours": 2.7, "longest_run": "Our DFT code, PBE single point (24 atoms, 256 k-points, spin-polarised): 1.8 min on 16 vCPUs (AMD EPYC)"}, {"method": "PBEsol", "program": "our DFT code", "values": {"volume": 14.06, "a": 7.265, "c": 6.395}, "minus_measured": {"volume": -0.67, "a": -0.118, "c": -0.09}, "volume_above_measured_percent": -4.5, "magnetic_order": "ferromagnetic", "vCPU_hours": 3.7, "longest_run": "Our DFT code, PBEsol relaxation (24 atoms, 256 k-points, spin-polarised, 5 steps): 6.3 min on 16 vCPUs (Intel Xeon)"}, {"method": "revPBE", "program": "our DFT code", "values": {"volume": 15.11, "a": 7.469, "c": 6.501}, "minus_measured": {"volume": 0.38, "a": 0.086, "c": 0.016}, "volume_above_measured_percent": 2.6, "magnetic_order": "ferromagnetic", "vCPU_hours": 2.3, "longest_run": "Our DFT code, revPBE single point (24 atoms, 64 k-points, spin-polarised, light settings): 1.7 min on 16 vCPUs (AMD EPYC)"}, {"method": "RPBE", "program": "our DFT code", "values": {"volume": 15.28, "a": 7.503, "c": 6.514}, "minus_measured": {"volume": 0.55, "a": 0.12, "c": 0.029}, "volume_above_measured_percent": 3.7, "magnetic_order": "ferromagnetic", "vCPU_hours": 2.3, "longest_run": "Our DFT code, RPBE single point (12 atoms, 8×8×8 k-mesh, spin-polarised): 1.7 min on 4 vCPUs (AMD EPYC)"}], "GGAs with dispersion forces": [{"method": "BEEF-vdW", "program": "VASP 6.6.1", "values": {"volume": 15.25, "a": 7.47, "c": 6.558}, "minus_measured": {"volume": 0.52, "a": 0.087, "c": 0.073}, "volume_above_measured_percent": 3.5, "magnetic_order": "antiferromagnetic, undecided"}, {"method": "optB86b-vdW", "program": "VASP 6.6.1", "values": {"volume": 14.36, "a": 7.308, "c": 6.452}, "minus_measured": {"volume": -0.37, "a": -0.075, "c": -0.033}, "volume_above_measured_percent": -2.5, "magnetic_order": "ferromagnetic"}, {"method": "optB88-vdW", "program": "VASP 6.6.1", "values": {"volume": 14.55, "a": 7.341, "c": 6.481}, "minus_measured": {"volume": -0.18, "a": -0.042, "c": -0.004}, "volume_above_measured_percent": -1.2, "magnetic_order": "ferromagnetic"}, {"method": "PBE+D3", "program": "our DFT code", "values": {"volume": 14.35, "a": 7.308, "c": 6.449}, "minus_measured": {"volume": -0.38, "a": -0.075, "c": -0.036}, "volume_above_measured_percent": -2.5, "magnetic_order": "ferromagnetic", "vCPU_hours": 3.8, "longest_run": "Our DFT code, PBE+D3 relaxation (24 atoms, 108 k-points, spin-polarised, 5 steps): 2.8 min on 16 vCPUs (Intel Xeon)"}, {"method": "rev-vdW-DF2", "program": "VASP 6.6.1", "values": {"volume": 14.41, "a": 7.317, "c": 6.458}, "minus_measured": {"volume": -0.32, "a": -0.066, "c": -0.027}, "volume_above_measured_percent": -2.2, "magnetic_order": "ferromagnetic"}, {"method": "revPBE+D3", "program": "our DFT code", "values": {"volume": 14.4, "a": 7.313, "c": 6.464}, "minus_measured": {"volume": -0.33, "a": -0.07, "c": -0.021}, "volume_above_measured_percent": -2.2, "magnetic_order": "ferromagnetic", "vCPU_hours": 3.0, "longest_run": "Our DFT code, revPBE+D3 relaxation (24 atoms, 108 k-points, spin-polarised, 5 steps): 3.5 min on 16 vCPUs (Intel Xeon)"}, {"method": "rVV10", "program": "VASP 6.6.1", "values": {"volume": 14.82, "a": 7.382, "c": 6.527}, "minus_measured": {"volume": 0.09, "a": -0.001, "c": 0.042}, "volume_above_measured_percent": 0.6, "magnetic_order": "ferromagnetic"}, {"method": "vdW-DF3-opt2", "program": "VASP 6.6.1", "values": {"volume": 14.33, "a": 7.302, "c": 6.449}, "minus_measured": {"volume": -0.4, "a": -0.081, "c": -0.036}, "volume_above_measured_percent": -2.7, "magnetic_order": "ferromagnetic"}], "meta-GGAs": [{"method": "MS2", "program": "VASP 6.6.1", "notes": ["In our tests on magnetic metals, MS2's runs in VASP on one structure settled in states up to 0.17 eV per atom apart."], "values": {"volume": 14.59, "a": 7.364, "c": 6.458}, "minus_measured": {"volume": -0.14, "a": -0.019, "c": -0.027}, "volume_above_measured_percent": -0.9, "magnetic_order": "ferromagnetic, undecided"}, {"method": "revTPSS", "program": "VASP 6.6.1", "values": {"volume": 14.56, "a": 7.363, "c": 6.443}, "minus_measured": {"volume": -0.17, "a": -0.02, "c": -0.042}, "volume_above_measured_percent": -1.2, "magnetic_order": "ferromagnetic"}, {"method": "r²SCAN", "program": "our DFT code", "values": {"volume": 14.7, "a": 7.387, "c": 6.464}, "minus_measured": {"volume": -0.03, "a": 0.004, "c": -0.021}, "volume_above_measured_percent": -0.2, "magnetic_order": "ferromagnetic, undecided", "vCPU_hours": 11, "longest_run": "Our DFT code, r²SCAN relaxation (24 atoms, 108 k-points, spin-polarised, 6 steps): 7.4 min on 16 vCPUs (Intel Xeon)"}, {"method": "r²SCAN+D3", "program": "our DFT code", "values": {"volume": 14.56, "a": 7.359, "c": 6.454}, "minus_measured": {"volume": -0.17, "a": -0.024, "c": -0.031}, "volume_above_measured_percent": -1.1, "magnetic_order": "ferromagnetic, undecided", "vCPU_hours": 37, "longest_run": "Our DFT code, r²SCAN+D3 single point (24 atoms, 256 k-points, spin-polarised): 35 min on 16 vCPUs (Intel Xeon)"}, {"method": "r²SCAN+D4", "program": "our DFT code", "values": {"volume": 14.61, "a": 7.353, "c": 6.485}, "minus_measured": {"volume": -0.12, "a": -0.03, "c": 0.0}, "volume_above_measured_percent": -0.8, "magnetic_order": "antiferromagnetic", "vCPU_hours": 16, "longest_run": "Our DFT code, r²SCAN+D4 single point with band energies (24 atoms, 256 k-points, bands at 207 k-points, spin-polarised): 11 min on 32 vCPUs (Intel Xeon)"}, {"method": "r²SCAN+rVV10", "program": "our DFT code", "values": {"volume": 14.52, "a": 7.348, "c": 6.454}, "minus_measured": {"volume": -0.21, "a": -0.035, "c": -0.031}, "volume_above_measured_percent": -1.4, "magnetic_order": "ferromagnetic, undecided", "vCPU_hours": 16, "longest_run": "Our DFT code, r²SCAN+rVV10 relaxation (24 atoms, 108 k-points, spin-polarised, 6 steps): 8.2 min on 32 vCPUs (Intel Xeon)"}, {"method": "SCAN", "program": "VASP 6.6.1", "values": {"volume": 14.52, "a": 7.351, "c": 6.447}, "minus_measured": {"volume": -0.21, "a": -0.032, "c": -0.038}, "volume_above_measured_percent": -1.4, "magnetic_order": "ferromagnetic"}], "functionals with a Hubbard U": [{"method": "PBE+U", "program": "our DFT code", "values": {"volume": 14.65, "a": 7.367, "c": 6.48}, "minus_measured": {"volume": -0.08, "a": -0.016, "c": -0.005}, "volume_above_measured_percent": -0.5, "magnetic_order": "ferromagnetic", "vCPU_hours": 11, "longest_run": "Our DFT code, PBE+U relaxation (24 atoms, 256 k-points, spin-polarised, 13 steps): 20 min on 16 vCPUs (Intel Xeon)"}, {"method": "r²SCAN+U", "program": "our DFT code", "values": {"volume": 14.83, "a": 7.409, "c": 6.483}, "minus_measured": {"volume": 0.1, "a": 0.026, "c": -0.002}, "volume_above_measured_percent": 0.7, "magnetic_order": "antiferromagnetic, undecided", "vCPU_hours": 1.1, "longest_run": "Our DFT code, r²SCAN+U search for the lowest filling of the orbitals (12 atoms, 3×3×3 k-mesh, spin-polarised, light settings): 95 s on 4 vCPUs (AMD EPYC)"}], "hybrid functionals": [{"method": "B3LYP", "program": "our DFT code", "values": {"volume": 15.18, "a": 7.462, "c": 6.543}, "minus_measured": {"volume": 0.45, "a": 0.079, "c": 0.058}, "volume_above_measured_percent": 3.1, "magnetic_order": "antiferromagnetic", "vCPU_hours": 80, "longest_run": "Our DFT code, B3LYP relaxation (24 atoms, 32 k-points, spin-polarised, 6 steps): 51 min on 16 vCPUs (AMD EPYC)"}, {"method": "HSE06", "program": "our DFT code", "values": {"volume": 14.77, "a": 7.399, "c": 6.475}, "minus_measured": {"volume": 0.04, "a": 0.016, "c": -0.01}, "volume_above_measured_percent": 0.3, "magnetic_order": "antiferromagnetic, undecided", "vCPU_hours": 50, "longest_run": "Our DFT code, HSE06 relaxation (24 atoms, 32 k-points, spin-polarised, 7 steps): 19 min on 16 vCPUs (AMD EPYC)"}, {"method": "HSE06+D3", "program": "our DFT code", "values": {"volume": 14.43, "a": 7.328, "c": 6.449}, "minus_measured": {"volume": -0.3, "a": -0.055, "c": -0.036}, "volume_above_measured_percent": -2.0, "magnetic_order": "antiferromagnetic", "vCPU_hours": 39, "longest_run": "Our DFT code, HSE06+D3 relaxation (24 atoms, 32 k-points, spin-polarised, 5 steps): 26 min on 16 vCPUs (Intel Xeon)"}, {"method": "HSEsol", "program": "our DFT code", "values": {"volume": 14.4, "a": 7.334, "c": 6.427}, "minus_measured": {"volume": -0.33, "a": -0.049, "c": -0.058}, "volume_above_measured_percent": -2.2, "magnetic_order": "antiferromagnetic", "vCPU_hours": 42, "longest_run": "Our DFT code, HSEsol relaxation (24 atoms, 32 k-points, spin-polarised, 6 steps): 23 min on 16 vCPUs (AMD EPYC)"}, {"method": "PBE0", "program": "our DFT code", "values": {"volume": 14.77, "a": 7.399, "c": 6.476}, "minus_measured": {"volume": 0.04, "a": 0.016, "c": -0.009}, "volume_above_measured_percent": 0.3, "magnetic_order": "antiferromagnetic", "vCPU_hours": 60, "longest_run": "Our DFT code, PBE0 relaxation (24 atoms, 32 k-points, spin-polarised, 5 steps): 30 min on 16 vCPUs (AMD EPYC)"}, {"method": "r²SCAN0", "program": "our DFT code", "values": {"volume": 14.64, "a": 7.367, "c": 6.474}, "minus_measured": {"volume": -0.09, "a": -0.016, "c": -0.011}, "volume_above_measured_percent": -0.6, "magnetic_order": "antiferromagnetic", "vCPU_hours": 69, "longest_run": "Our DFT code, r²SCAN0 relaxation (24 atoms, 32 k-points, spin-polarised, 6 steps): 34 min on 16 vCPUs (AMD EPYC)"}, {"method": "r²SCANh", "program": "our DFT code", "values": {"volume": 14.73, "a": 7.381, "c": 6.489}, "minus_measured": {"volume": 0.0, "a": -0.002, "c": 0.004}, "volume_above_measured_percent": 0.0, "magnetic_order": "antiferromagnetic", "vCPU_hours": 68, "longest_run": "Our DFT code, r²SCAN single point with band energies (24 atoms, 256 k-points, bands at 208 k-points, spin-polarised): 40 min on 16 vCPUs (AMD EPYC)"}]}, "without_a_value": [{"methods": ["AM05 in VASP", "vdW-DF2 in VASP", "vdW-DF-cx in VASP", "r²SCAN in VASP"], "why": "It gave no result. The electrons settled in another state when the bands were calculated."}, {"methods": ["LAK in VASP"], "why": "It gave no result. It was stopped before it finished."}, {"methods": ["OFR2 in VASP"], "why": "Our set-up doesn't run it."}, {"methods": ["AFQMC on the volume"], "why": "Our set-up doesn't run it: As it's set up here, AFQMC walks closed shells at one k-point, so it takes only an insulator without moments, and this crystal isn't one."}]}